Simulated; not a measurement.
{"formula": "MgO", "space_group": "Fm-3m", "property": "thermal conductivity of the lattice", "units": {"thermal conductivity of the lattice": "W/(m K)"}, "notes": ["Defects scatter too, so a real sample's value tends to lie below a perfect crystal's.", "The starting structure is a measured one from the Crystallography Open Database, with 2 atoms in the primitive cell.", "A method without structure_from relaxed the crystal itself. Its time sums all of its runs on this crystal, with any search of magnetic orders. A method with structure_from starts from that ground state, whose runs its time leaves out, and so does one with relaxed_again_from, which then relaxes the crystal by its own method. Runs on elements and free atoms, which many crystals share, are mostly left out too. Machines differ, so like runs' times can differ severalfold. K-points are counted before symmetry."], "measured": [{"quantity": "thermal conductivity of the lattice", "value": 52, "conditions": "at 300 K", "source": "quoted by Rakesh Roshan et al., arXiv:2110.13857, 2021"}], "calculated": {"other methods": [{"method": "Slack's formula on r²SCAN's elastic constants, at 300 K", "program": "dft", "structure_from": "r²SCAN", "calculation": "Christoffel's equation for sound", "notes": ["This is Slack's formula, with a Grüneisen parameter that is only guessed from Poisson's ratio. No scattering of phonons was calculated, and it is often over twofold off."], "values": {"thermal conductivity of the lattice": 173}, "minus_measured": {"thermal conductivity of the lattice": 121}, "vCPU_hours": 0.01, "longest_run": "r²SCAN relaxation in a fixed cell for the elastic constants (2 atoms, 10×10×10 k-mesh, 1 step): 7 s on 4 vCPUs (Intel Xeon)"}]}}